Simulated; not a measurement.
{"formula": "BiOCl", "space_group": "P4/nmm", "property": "permittivity and refractive index", "units": {}, "notes": ["An index that is measured with visible or near-infrared light lies above its long-wavelength limit, and the more so the nearer the light is to the gap.", "The starting structure is a measured one from the Crystallography Open Database, with 6 atoms in the primitive cell.", "A method without structure_from relaxed the crystal itself. Its time sums all of its runs on this crystal, with any search of magnetic orders. A method with structure_from starts from that ground state, whose runs its time leaves out, and so does one with relaxed_again_from, which then relaxes the crystal by its own method. Runs on elements and free atoms, which many crystals share, are mostly left out too. Machines differ, so like runs' times can differ severalfold. K-points are counted before symmetry."], "caution": "Some of these results are doubtful; see the notes after them.", "measured": [{"quantity": "refractive index in the basal plane", "value": 2.15, "conditions": "for visible light polarised in the basal plane", "source": "quoted by Fleischer et al., U.S. Geological Survey Bulletin 1627, 1984"}], "calculated": {"the local density approximation": [{"method": "LDA, of the electrons alone, at long wavelengths", "program": "our DFT code", "structure_from": "LDA", "calculation": "the dielectric response", "qualified_as": {"refractive index in the basal plane": "not at the measured wavelength"}, "values": {"refractive index in the basal plane": 2.62}, "vCPU_hours": 0.1, "longest_run": "Our DFT code, LDA DFPT Γ-point phonons, permittivity and Born charges with their ground state (6 atoms, 128 k-points, 128-point k-mesh for the field's response in a reduced basis): 92 s on 4 vCPUs (Intel Xeon)"}], "GGAs": [{"method": "BLYP, of the electrons alone, at long wavelengths", "program": "our DFT code", "structure_from": "BLYP", "calculation": "the dielectric response", "qualified_as": {"refractive index in the basal plane": "not at the measured wavelength"}, "caution": "Some of these results are doubtful; see the notes after them.", "values": {"refractive index in the basal plane": 2.08}, "vCPU_hours": 0.1, "longest_run": "Our DFT code, BLYP DFPT Γ-point phonons, permittivity and Born charges with their ground state (6 atoms, 50 k-points, 144-point k-mesh for the field's response in a reduced basis): 93 s on 4 vCPUs (Intel Xeon)"}, {"method": "PBE, of the electrons alone, at long wavelengths", "program": "our DFT code", "structure_from": "PBE", "calculation": "the dielectric response", "qualified_as": {"refractive index in the basal plane": "not at the measured wavelength"}, "values": {"refractive index in the basal plane": 2.47}, "vCPU_hours": 0.22, "longest_run": "Our DFT code, PBE DFPT Γ-point phonons, permittivity and Born charges with their ground state (6 atoms, 64 k-points, 64-point k-mesh for the field's response in a reduced basis): 74 s on 4 vCPUs (Intel Xeon)"}, {"method": "PBEsol, of the electrons alone, at long wavelengths", "program": "our DFT code", "structure_from": "PBEsol", "calculation": "the dielectric response", "qualified_as": {"refractive index in the basal plane": "not at the measured wavelength"}, "values": {"refractive index in the basal plane": 2.59}, "vCPU_hours": 0.11, "longest_run": "Our DFT code, PBEsol DFPT Γ-point phonons, permittivity and Born charges with their ground state (6 atoms, 128 k-points, 128-point k-mesh for the field's response in a reduced basis): 97 s on 4 vCPUs (Intel Xeon)"}, {"method": "revPBE, of the electrons alone, at long wavelengths", "program": "our DFT code", "structure_from": "revPBE", "calculation": "the dielectric response", "qualified_as": {"refractive index in the basal plane": "not at the measured wavelength"}, "caution": "Some of these results are doubtful; see the notes after them.", "values": {"refractive index in the basal plane": 2.25}, "vCPU_hours": 0.18, "longest_run": "Our DFT code, revPBE DFPT Γ-point phonons, permittivity and Born charges with their ground state (6 atoms, 64 k-points, 64-point k-mesh for the field's response in a reduced basis): 83 s on 4 vCPUs (Intel Xeon)"}, {"method": "RPBE, of the electrons alone, at long wavelengths", "program": "our DFT code", "structure_from": "RPBE", "calculation": "the dielectric response", "qualified_as": {"refractive index in the basal plane": "not at the measured wavelength"}, "caution": "Some of these results are doubtful; see the notes after them.", "values": {"refractive index in the basal plane": 2.31}, "vCPU_hours": 0.2, "longest_run": "Our DFT code, RPBE DFPT Γ-point phonons, permittivity and Born charges with their ground state (6 atoms, 64 k-points, 64-point k-mesh for the field's response in a reduced basis): 68 s on 4 vCPUs (Intel Xeon)"}], "GGAs with dispersion forces": [{"method": "PBE+D3, of the electrons alone, at long wavelengths", "program": "our DFT code", "structure_from": "PBE+D3", "calculation": "the dielectric response", "qualified_as": {"refractive index in the basal plane": "not at the measured wavelength"}, "values": {"refractive index in the basal plane": 2.57}, "vCPU_hours": 0.12, "longest_run": "Our DFT code, PBE+D3 DFPT Γ-point phonons, permittivity and Born charges with their ground state (6 atoms, 128 k-points, 128-point k-mesh for the field's response in a reduced basis): 1.9 min on 4 vCPUs (Intel Xeon)"}, {"method": "revPBE+D3, of the electrons alone, at long wavelengths", "program": "our DFT code", "structure_from": "revPBE+D3", "calculation": "the dielectric response", "qualified_as": {"refractive index in the basal plane": "not at the measured wavelength"}, "values": {"refractive index in the basal plane": 2.56}, "vCPU_hours": 0.12, "longest_run": "Our DFT code, revPBE+D3 DFPT Γ-point phonons, permittivity and Born charges with their ground state (6 atoms, 128 k-points, 128-point k-mesh for the field's response in a reduced basis): 1.8 min on 4 vCPUs (Intel Xeon)"}], "meta-GGAs": [{"method": "r²SCAN+D3, of the electrons alone, at long wavelengths", "program": "our DFT code", "structure_from": "r²SCAN+D3", "calculation": "the dielectric response", "qualified_as": {"refractive index in the basal plane": "not at the measured wavelength"}, "values": {"refractive index in the basal plane": 2.45}, "vCPU_hours": 0.2, "longest_run": "Our DFT code, r²SCAN+D3 DFPT Γ-point phonons, permittivity and Born charges with their ground state (6 atoms, 72 k-points, 144-point k-mesh for the field's response in a reduced basis): 3.0 min on 4 vCPUs (Intel Xeon)"}, {"method": "r²SCAN+rVV10, of the electrons alone, at long wavelengths", "program": "VASP 6.6.1", "structure_from": "r²SCAN+rVV10", "calculation": "the dielectric response", "qualified_as": {"refractive index in the basal plane": "not at the measured wavelength"}, "notes": ["VASP calculated the response to a field from finite fields, and the vibrations at Γ from displacements in r²SCAN+rVV10, for the crystal as our DFT code relaxed it."], "values": {"refractive index in the basal plane": 2.46}}, {"method": "r²SCAN, of the electrons alone, at long wavelengths", "program": "our DFT code", "structure_from": "r²SCAN+rVV10", "calculation": "the dielectric response", "qualified_as": {"refractive index in the basal plane": "not at the measured wavelength"}, "values": {"refractive index in the basal plane": 2.45}, "vCPU_hours": 0.16, "longest_run": "Our DFT code, r²SCAN DFPT permittivity and Born charges with their ground state (6 atoms, 72 k-points, 144-point k-mesh for the field's response in a reduced basis): 78 s on 4 vCPUs (AMD EPYC)"}, {"method": "r²SCAN, of the electrons alone, at long wavelengths", "program": "our DFT code", "structure_from": "r²SCAN", "calculation": "the dielectric response", "qualified_as": {"refractive index in the basal plane": "not at the measured wavelength"}, "values": {"refractive index in the basal plane": 2.43}, "vCPU_hours": 0.23, "longest_run": "Our DFT code, r²SCAN DFPT Γ-point phonons, permittivity and Born charges with their ground state (6 atoms, 72 k-points, 144-point k-mesh for the field's response in a reduced basis): 3.5 min on 4 vCPUs (Intel Xeon)"}, {"method": "r²SCAN, of the electrons alone, at long wavelengths", "program": "our DFT code", "structure_from": "r²SCAN+D4", "calculation": "the dielectric response", "qualified_as": {"refractive index in the basal plane": "not at the measured wavelength"}, "values": {"refractive index in the basal plane": 2.45}, "vCPU_hours": 0.2, "longest_run": "Our DFT code, r²SCAN DFPT permittivity and Born charges with their ground state (6 atoms, 72 k-points, 144-point k-mesh for the field's response in a reduced basis): 2.5 min on 4 vCPUs (Intel Xeon)"}], "hybrid functionals": [{"method": "B3LYP, of the electrons alone, at long wavelengths", "program": "our DFT code", "structure_from": "B3LYP", "calculation": "the dielectric response", "qualified_as": {"refractive index in the basal plane": "not at the measured wavelength"}, "caution": "Some of these results are doubtful; see the notes after them.", "values": {"refractive index in the basal plane": 2.24}, "vCPU_hours": 1.1, "longest_run": "Our DFT code, B3LYP DFPT Γ-point phonons with their ground state (6 atoms, 64 k-points): 2.0 min on 16 vCPUs (AMD EPYC)"}, {"method": "HSE06+D3, of the electrons alone, at long wavelengths", "program": "our DFT code", "structure_from": "HSE06+D3", "calculation": "the dielectric response", "qualified_as": {"refractive index in the basal plane": "not at the measured wavelength"}, "values": {"refractive index in the basal plane": 2.42}, "vCPU_hours": 4.9, "longest_run": "Our DFT code, HSE06 DFPT permittivity and Born charges with their ground state (6 atoms, 32 k-points, 256-point k-mesh for the field's response in a reduced basis, 18-point k-mesh for the exact exchange in that response): 17 min on 16 vCPUs (Intel Xeon)"}, {"method": "HSE06, of the electrons alone, at long wavelengths", "program": "our DFT code", "structure_from": "HSE06", "calculation": "the dielectric response", "qualified_as": {"refractive index in the basal plane": "not at the measured wavelength"}, "values": {"refractive index in the basal plane": 2.34}, "vCPU_hours": 2.9, "longest_run": "Our DFT code, HSE06 DFPT permittivity and Born charges with their ground state (6 atoms, 18 k-points, 288-point k-mesh for the field's response in a reduced basis, 3×3×3 k-mesh for the exact exchange in that response): 4.5 min on 32 vCPUs (AMD EPYC)"}, {"method": "HSEsol, of the electrons alone, at long wavelengths", "program": "our DFT code", "structure_from": "HSEsol", "calculation": "the dielectric response", "qualified_as": {"refractive index in the basal plane": "not at the measured wavelength"}, "values": {"refractive index in the basal plane": 2.42}, "vCPU_hours": 1.7, "longest_run": "Our DFT code, HSEsol DFPT permittivity and Born charges with their ground state (6 atoms, 32 k-points, 256-point k-mesh for the field's response in a reduced basis, 18-point k-mesh for the exact exchange in that response): 4.3 min on 16 vCPUs (AMD EPYC)"}, {"method": "PBE0, of the electrons alone, at long wavelengths", "program": "our DFT code", "structure_from": "PBE0", "calculation": "the dielectric response", "qualified_as": {"refractive index in the basal plane": "not at the measured wavelength"}, "values": {"refractive index in the basal plane": 2.33}, "vCPU_hours": 1.6, "longest_run": "Our DFT code, PBE0 DFPT Γ-point phonons with their ground state (6 atoms, 72 k-points): 3.9 min on 16 vCPUs (AMD EPYC)"}, {"method": "r²SCAN+rVV10 with independent particles and HSE06's gap, at 589 nm", "program": "our DFT code", "structure_from": "r²SCAN+rVV10", "calculation": "an absorption spectrum", "qualified_as": {"refractive index": "a mean over directions"}, "values": {"refractive index": 2.42}, "vCPU_hours": 0.31, "longest_run": "Our DFT code, HSE06 single point with band energies (6 atoms, 72 k-points, bands at 4 k-points): 61 s on 16 vCPUs (Intel Xeon)", "time_is_shared_with": ["r²SCAN+rVV10 with independent particles and HSE06's gap, at long wavelengths"]}, {"method": "r²SCAN+rVV10 with independent particles and HSE06's gap, at long wavelengths", "program": "our DFT code", "structure_from": "r²SCAN+rVV10", "calculation": "an absorption spectrum", "qualified_as": {"refractive index": "a mean over directions; not at the measured wavelength"}, "values": {"refractive index": 2.33}, "vCPU_hours": 0.31, "longest_run": "Our DFT code, HSE06 single point with band energies (6 atoms, 72 k-points, bands at 4 k-points): 61 s on 16 vCPUs (Intel Xeon)", "time_is_shared_with": ["r²SCAN+rVV10 with independent particles and HSE06's gap, at 589 nm"]}, {"method": "r²SCAN0, of the electrons alone, at long wavelengths", "program": "our DFT code", "structure_from": "r²SCAN0", "calculation": "the dielectric response", "qualified_as": {"refractive index in the basal plane": "not at the measured wavelength"}, "values": {"refractive index in the basal plane": 2.32}, "vCPU_hours": 1.5, "longest_run": "Our DFT code, r²SCAN0 DFPT Γ-point phonons with their ground state (6 atoms, 72 k-points): 2.7 min on 16 vCPUs (Intel Xeon)"}, {"method": "r²SCANh, of the electrons alone, at long wavelengths", "program": "our DFT code", "structure_from": "r²SCANh", "calculation": "the dielectric response", "qualified_as": {"refractive index in the basal plane": "not at the measured wavelength"}, "values": {"refractive index in the basal plane": 2.38}, "vCPU_hours": 1.5, "longest_run": "Our DFT code, r²SCANh DFPT Γ-point phonons with their ground state (6 atoms, 72 k-points): 3.5 min on 16 vCPUs (AMD EPYC)"}]}, "notes_on_the_results": {"notes_on_several_methods": [{"methods": ["BLYP, of the electrons alone, at long wavelengths", "revPBE, of the electrons alone, at long wavelengths", "RPBE, of the electrons alone, at long wavelengths", "B3LYP, of the electrons alone, at long wavelengths"], "note": "Its relaxation moved far from the starting structure, so its bonding may differ from the real crystal's."}, {"methods": ["BLYP, of the electrons alone, at long wavelengths", "revPBE, of the electrons alone, at long wavelengths", "RPBE, of the electrons alone, at long wavelengths", "B3LYP, of the electrons alone, at long wavelengths"], "note": "Its layers, chains or molecules are all but unbound in this functional, so its volume probably depends on where the relaxation stopped."}]}}